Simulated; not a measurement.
{"formula": "VSi2", "space_group": "P6_422", "property": "sound and Debye temperature", "units": {"longitudinal speed of sound": "km/s", "transverse speed of sound": "km/s"}, "notes": ["The starting structure is a measured one from the Crystallography Open Database, with 9 atoms in the primitive cell.", "Each ground state has the lowest of a few collinear magnetic orders, which needn't be the real crystal's.", "A method without structure_from relaxed the crystal itself. Its time sums all of its runs on this crystal, with any search of magnetic orders. A method with structure_from starts from that ground state, whose runs its time leaves out, and so does one with relaxed_again_from, which then relaxes the crystal by its own method. Runs on elements and free atoms, which many crystals share, are mostly left out too. Machines differ, so like runs' times can differ severalfold. K-points are counted before symmetry."], "measured": [{"quantity": "longitudinal speed of sound", "value": 8.76, "conditions": "by ultrasonic measurement", "source": "quoted by Hou et al., Zeitschrift für Naturforschung A, 2016"}, {"quantity": "transverse speed of sound", "value": 5.54, "conditions": "by ultrasonic measurement", "source": "quoted by Hou et al., Zeitschrift für Naturforschung A, 2016"}], "calculated": {"the local density approximation": [{"method": "LDA, from the elastic constants", "program": "our DFT code", "structure_from": "LDA", "calculation": "Christoffel's equation for sound", "values": {"longitudinal speed of sound": 9.18, "transverse speed of sound": 5.75}, "minus_measured": {"longitudinal speed of sound": 0.42, "transverse speed of sound": 0.21}, "vCPU_hours": 1.0, "longest_run": "Our DFT code, LDA relaxation in a fixed cell for the elastic constants (9 atoms, 2,475 k-points, 5 steps): 2.1 min on 16 vCPUs (Intel Xeon)"}], "GGAs": [{"method": "AM05, from the elastic constants", "program": "VASP 6.6.1", "structure_from": "AM05", "calculation": "Christoffel's equation for sound", "values": {"longitudinal speed of sound": 9.18, "transverse speed of sound": 5.75}, "minus_measured": {"longitudinal speed of sound": 0.42, "transverse speed of sound": 0.21}}, {"method": "BLYP, from the elastic constants", "program": "our DFT code", "structure_from": "BLYP", "calculation": "Christoffel's equation for sound", "values": {"longitudinal speed of sound": 8.38, "transverse speed of sound": 5.31}, "minus_measured": {"longitudinal speed of sound": -0.38, "transverse speed of sound": -0.23}, "vCPU_hours": 0.64, "longest_run": "Our DFT code, BLYP relaxation in a fixed cell for the elastic constants (9 atoms, 2,475 k-points, 5 steps): 74 s on 16 vCPUs (AMD EPYC)"}, {"method": "PBE, from the elastic constants", "program": "our DFT code", "structure_from": "PBE", "calculation": "Christoffel's equation for sound", "values": {"longitudinal speed of sound": 8.95, "transverse speed of sound": 5.64}, "minus_measured": {"longitudinal speed of sound": 0.19, "transverse speed of sound": 0.1}, "vCPU_hours": 0.69, "longest_run": "Our DFT code, PBE relaxation in a fixed cell for the elastic constants (9 atoms, 2,475 k-points, 5 steps): 97 s on 16 vCPUs (Intel Xeon)"}, {"method": "PBEsol, from the elastic constants", "program": "our DFT code", "structure_from": "PBEsol", "calculation": "Christoffel's equation for sound", "values": {"longitudinal speed of sound": 9.11, "transverse speed of sound": 5.72}, "minus_measured": {"longitudinal speed of sound": 0.35, "transverse speed of sound": 0.18}, "vCPU_hours": 0.66, "longest_run": "Our DFT code, PBEsol relaxation in a fixed cell for the elastic constants (9 atoms, 2,475 k-points, 4 steps): 72 s on 16 vCPUs (Intel Xeon)"}, {"method": "revPBE, from the elastic constants", "program": "our DFT code", "structure_from": "revPBE", "calculation": "Christoffel's equation for sound", "values": {"longitudinal speed of sound": 8.88, "transverse speed of sound": 5.61}, "minus_measured": {"longitudinal speed of sound": 0.12, "transverse speed of sound": 0.07}, "vCPU_hours": 0.84, "longest_run": "Our DFT code, revPBE relaxation in a fixed cell for the elastic constants (9 atoms, 2,475 k-points, 5 steps): 1.9 min on 16 vCPUs (Intel Xeon)"}, {"method": "RPBE, from the elastic constants", "program": "our DFT code", "structure_from": "RPBE", "calculation": "Christoffel's equation for sound", "values": {"longitudinal speed of sound": 8.86, "transverse speed of sound": 5.59}, "minus_measured": {"longitudinal speed of sound": 0.1, "transverse speed of sound": 0.05}, "vCPU_hours": 0.52, "longest_run": "Our DFT code, RPBE relaxation in a fixed cell for the elastic constants (9 atoms, 2,475 k-points, 5 steps): 68 s on 16 vCPUs (AMD EPYC)"}], "GGAs with dispersion forces": [{"method": "BEEF-vdW, from the elastic constants", "program": "VASP 6.6.1", "structure_from": "BEEF-vdW", "calculation": "Christoffel's equation for sound", "values": {"longitudinal speed of sound": 9.02, "transverse speed of sound": 5.69}, "minus_measured": {"longitudinal speed of sound": 0.26, "transverse speed of sound": 0.15}}, {"method": "optB86b-vdW, from the elastic constants", "program": "VASP 6.6.1", "structure_from": "optB86b-vdW", "calculation": "Christoffel's equation for sound", "values": {"longitudinal speed of sound": 8.95, "transverse speed of sound": 5.64}, "minus_measured": {"longitudinal speed of sound": 0.19, "transverse speed of sound": 0.1}}, {"method": "optB88-vdW, from the elastic constants", "program": "VASP 6.6.1", "structure_from": "optB88-vdW", "calculation": "Christoffel's equation for sound", "values": {"longitudinal speed of sound": 8.76, "transverse speed of sound": 5.53}, "minus_measured": {"longitudinal speed of sound": 0.0, "transverse speed of sound": -0.01}}, {"method": "PBE+D3, from the elastic constants", "program": "our DFT code", "structure_from": "PBE+D3", "calculation": "Christoffel's equation for sound", "values": {"longitudinal speed of sound": 9.2, "transverse speed of sound": 5.8}, "minus_measured": {"longitudinal speed of sound": 0.44, "transverse speed of sound": 0.26}, "vCPU_hours": 0.46, "longest_run": "Our DFT code, PBE+D3 relaxation in a fixed cell for the elastic constants (9 atoms, 2,475 k-points, 5 steps): 53 s on 16 vCPUs (AMD EPYC)"}, {"method": "rev-vdW-DF2, from the elastic constants", "program": "VASP 6.6.1", "structure_from": "rev-vdW-DF2", "calculation": "Christoffel's equation for sound", "values": {"longitudinal speed of sound": 8.93, "transverse speed of sound": 5.64}, "minus_measured": {"longitudinal speed of sound": 0.17, "transverse speed of sound": 0.1}}, {"method": "revPBE+D3, from the elastic constants", "program": "our DFT code", "structure_from": "revPBE+D3", "calculation": "Christoffel's equation for sound", "values": {"longitudinal speed of sound": 9.36, "transverse speed of sound": 5.91}, "minus_measured": {"longitudinal speed of sound": 0.6, "transverse speed of sound": 0.37}, "vCPU_hours": 0.45, "longest_run": "Our DFT code, revPBE+D3 relaxation in a fixed cell for the elastic constants (9 atoms, 2,475 k-points, 5 steps): 44 s on 16 vCPUs (AMD EPYC)"}, {"method": "rVV10, from the elastic constants", "program": "VASP 6.6.1", "structure_from": "rVV10", "calculation": "Christoffel's equation for sound", "values": {"longitudinal speed of sound": 8.92, "transverse speed of sound": 5.65}, "minus_measured": {"longitudinal speed of sound": 0.16, "transverse speed of sound": 0.11}}, {"method": "vdW-DF-cx, from the elastic constants", "program": "VASP 6.6.1", "structure_from": "vdW-DF-cx", "calculation": "Christoffel's equation for sound", "values": {"longitudinal speed of sound": 9.03, "transverse speed of sound": 5.68}, "minus_measured": {"longitudinal speed of sound": 0.27, "transverse speed of sound": 0.14}}, {"method": "vdW-DF2, from the elastic constants", "program": "VASP 6.6.1", "structure_from": "vdW-DF2", "calculation": "Christoffel's equation for sound", "values": {"longitudinal speed of sound": 8.38, "transverse speed of sound": 5.37}, "minus_measured": {"longitudinal speed of sound": -0.38, "transverse speed of sound": -0.17}}, {"method": "vdW-DF3-opt2, from the elastic constants", "program": "VASP 6.6.1", "structure_from": "vdW-DF3-opt2", "calculation": "Christoffel's equation for sound", "values": {"longitudinal speed of sound": 8.96, "transverse speed of sound": 5.65}, "minus_measured": {"longitudinal speed of sound": 0.2, "transverse speed of sound": 0.11}}], "meta-GGAs": [{"method": "LAK, from the elastic constants", "program": "VASP 6.6.1", "structure_from": "LAK", "calculation": "Christoffel's equation for sound", "magnetic_order_of_its_ground_state": "ferromagnetic", "values": {"longitudinal speed of sound": 9.33, "transverse speed of sound": 5.92}, "minus_measured": {"longitudinal speed of sound": 0.57, "transverse speed of sound": 0.38}}, {"method": "MS2, from the elastic constants", "program": "VASP 6.6.1", "structure_from": "MS2", "calculation": "Christoffel's equation for sound", "values": {"longitudinal speed of sound": 9.22, "transverse speed of sound": 5.83}, "minus_measured": {"longitudinal speed of sound": 0.46, "transverse speed of sound": 0.29}}, {"method": "OFR2, from the elastic constants", "program": "VASP 6.6.1", "structure_from": "OFR2", "calculation": "Christoffel's equation for sound", "values": {"longitudinal speed of sound": 9.11, "transverse speed of sound": 5.74}, "minus_measured": {"longitudinal speed of sound": 0.35, "transverse speed of sound": 0.2}}, {"method": "revTPSS, from the elastic constants", "program": "VASP 6.6.1", "structure_from": "revTPSS", "calculation": "Christoffel's equation for sound", "values": {"longitudinal speed of sound": 9.23, "transverse speed of sound": 5.79}, "minus_measured": {"longitudinal speed of sound": 0.47, "transverse speed of sound": 0.25}}, {"method": "r²SCAN+D3, from the elastic constants", "program": "our DFT code", "structure_from": "r²SCAN+D3", "calculation": "Christoffel's equation for sound", "magnetic_order_of_its_ground_state": "ferromagnetic, undecided", "values": {"longitudinal speed of sound": 9.37, "transverse speed of sound": 5.94}, "minus_measured": {"longitudinal speed of sound": 0.61, "transverse speed of sound": 0.4}, "vCPU_hours": 3.7, "longest_run": "Our DFT code, r²SCAN+D3 relaxation in a fixed cell for the elastic constants (9 atoms, 2,475 k-points, spin-polarised, 5 steps): 6.1 min on 16 vCPUs (AMD EPYC)"}, {"method": "r²SCAN+D4, from the elastic constants", "program": "our DFT code", "structure_from": "r²SCAN+D4", "calculation": "Christoffel's equation for sound", "magnetic_order_of_its_ground_state": "ferromagnetic, undecided", "values": {"longitudinal speed of sound": 9.32, "transverse speed of sound": 5.9}, "minus_measured": {"longitudinal speed of sound": 0.56, "transverse speed of sound": 0.36}, "vCPU_hours": 3.4, "longest_run": "Our DFT code, r²SCAN+D4 relaxation in a fixed cell for the elastic constants (9 atoms, 2,475 k-points, spin-polarised, 5 steps): 4.5 min on 16 vCPUs (AMD EPYC)"}, {"method": "r²SCAN+rVV10, from the elastic constants", "program": "our DFT code", "structure_from": "r²SCAN+rVV10", "calculation": "Christoffel's equation for sound", "magnetic_order_of_its_ground_state": "ferromagnetic, undecided", "values": {"longitudinal speed of sound": 9.28, "transverse speed of sound": 5.88}, "minus_measured": {"longitudinal speed of sound": 0.52, "transverse speed of sound": 0.34}, "vCPU_hours": 5.4, "longest_run": "Our DFT code, r²SCAN+rVV10 relaxation in a fixed cell for the elastic constants (9 atoms, 2,475 k-points, spin-polarised, 5 steps): 8.2 min on 16 vCPUs (Intel Xeon)"}, {"method": "r²SCAN, from the elastic constants", "program": "our DFT code", "structure_from": "r²SCAN", "calculation": "Christoffel's equation for sound", "magnetic_order_of_its_ground_state": "ferromagnetic, undecided", "values": {"longitudinal speed of sound": 9.24, "transverse speed of sound": 5.86}, "minus_measured": {"longitudinal speed of sound": 0.48, "transverse speed of sound": 0.32}, "vCPU_hours": 3.9, "longest_run": "Our DFT code, r²SCAN relaxation in a fixed cell for the elastic constants (9 atoms, 2,475 k-points, spin-polarised, 5 steps): 5.2 min on 16 vCPUs (AMD EPYC)"}, {"method": "r²SCAN, from the elastic constants", "program": "VASP 6.6.1", "structure_from": "r²SCAN", "calculation": "Christoffel's equation for sound", "magnetic_order_of_its_ground_state": "ferromagnetic, undecided", "values": {"longitudinal speed of sound": 9.21, "transverse speed of sound": 5.84}, "minus_measured": {"longitudinal speed of sound": 0.45, "transverse speed of sound": 0.3}}, {"method": "SCAN, from the elastic constants", "program": "VASP 6.6.1", "structure_from": "SCAN", "calculation": "Christoffel's equation for sound", "magnetic_order_of_its_ground_state": "ferromagnetic", "values": {"longitudinal speed of sound": 9.18, "transverse speed of sound": 5.79}, "minus_measured": {"longitudinal speed of sound": 0.42, "transverse speed of sound": 0.25}}]}, "without_a_value": [{"methods": ["Christoffel's equation for sound, on PBE+U in our DFT code"], "why": "Our set-up doesn't run it: It has no ground state to start from. PBE+U's Hubbard U and elements' energies were fitted to oxides, and don't hold in an alloy."}]}